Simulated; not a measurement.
{"formula": "BaMoO4", "space_group": "I4_1/a", "property": "formation and cohesive energy", "units": {"formation energy": "eV per atom", "cohesive energy": "eV per atom"}, "notes": ["A measured enthalpy of formation is usually for about 298 K, and from the elements in their standard states. It includes zero-point motion and the heat that the compound and its elements take up from 0 K, which a calculated formation energy leaves out.", "The measured volume is a single paper's, mostly at room temperature, and other papers' can differ from it by 1 or 2%.", "The starting structure is a measured one from the Crystallography Open Database, with 12 atoms in the primitive cell.", "The ground states with a U are in PBE+U (U = 4.38 eV on Mo).", "A method without structure_from relaxed the crystal itself. Its time sums all of its runs on this crystal, with any search of magnetic orders. A method with structure_from starts from that ground state, whose runs its time leaves out, and so does one with relaxed_again_from, which then relaxes the crystal by its own method. Runs on elements and free atoms, which many crystals share, are mostly left out too. Machines differ, so like runs' times can differ severalfold. K-points are counted before symmetry."], "measured": [{"quantity": "enthalpy of formation", "value": -2.67, "conditions": "at 298 K, by solution calorimetry, taken here to be of the form with space group I4_1/a", "source": "assessed by Smith et al., Journal of the European Ceramic Society, 2021"}, {"quantity": "cohesive energy", "value": 5.85, "conditions": "as an enthalpy, which we made from the first enthalpy of formation above and the elements' measured enthalpies of atomisation at 298 K", "source": "for the elements, McBride et al., NASA Glenn Coefficients for Calculating Thermodynamic Properties of Individual Species, 2002; Cox et al., CODATA Key Values for Thermodynamics, 1989", "remark": "Vibrations, and the free atoms' spin–orbit coupling, usually put such a value below the cohesive energy that is calculated without them, most of all with light or with heavy elements."}], "calculated": {"learned potentials": [{"method": "PET-MAD (a learned potential that was trained on r²SCAN), at its own relaxed structure and not DFT's", "program": "UPET 0.3.1; MACE 0.3.16; ASE 3.30", "values": {"formation energy": -2.766}, "minus_measured": {"formation energy": -0.096}, "vCPU_hours": 0.5, "longest_run": "The learned potentials MACE-MPA-0, PET-MAD, PET-OMat and PET-OMATPES, relaxation in each (56 atoms): 1.7 min on 4 vCPUs (AMD EPYC)", "time_is_shared_with": ["PET-OMATPES"]}, {"method": "PET-OMATPES (a learned potential that was trained on r²SCAN), at its own relaxed structure and not DFT's", "program": "UPET 0.3.1; MACE 0.3.16; ASE 3.30", "values": {"formation energy": -2.773}, "minus_measured": {"formation energy": -0.103}, "vCPU_hours": 0.5, "longest_run": "The learned potentials MACE-MPA-0, PET-MAD, PET-OMat and PET-OMATPES, relaxation in each (56 atoms): 1.7 min on 4 vCPUs (AMD EPYC)", "time_is_shared_with": ["PET-MAD"]}], "the local density approximation": [{"method": "LDA", "program": "our DFT code", "notes": ["Its PAW files were made for PBE, and in tests two programs' LDA formation energies typically differed by 0.01 eV per atom, and by 0.02 in oxides."], "values": {"formation energy": -2.823}, "minus_measured": {"formation energy": -0.153}, "volume_above_measured_percent": -6.0, "vCPU_hours": 0.054, "longest_run": "Our DFT code, LDA single point (12 atoms, 4×4×4 k-mesh, spin-polarised): 21 s on 4 vCPUs (Intel Xeon)"}], "GGAs": [{"method": "BLYP", "program": "our DFT code", "values": {"formation energy": -2.75}, "minus_measured": {"formation energy": -0.08}, "volume_above_measured_percent": 7.6, "vCPU_hours": 0.044, "longest_run": "Our DFT code, BLYP relaxation (12 atoms, 4×4×4 k-mesh, 9 steps): 19 s on 4 vCPUs (Intel Xeon)"}, {"method": "PBE", "program": "VASP 6.6.1", "values": {"formation energy": -2.583}, "minus_measured": {"formation energy": 0.087}, "volume_above_measured_percent": 3.5}, {"method": "PBE", "program": "our DFT code", "values": {"formation energy": -2.581}, "minus_measured": {"formation energy": 0.089}, "volume_above_measured_percent": 3.5, "vCPU_hours": 0.037, "longest_run": "Our DFT code, PBE relaxation (12 atoms, 4×4×4 k-mesh, 5 steps): 14 s on 4 vCPUs (Intel Xeon)"}, {"method": "PBEsol", "program": "our DFT code", "values": {"formation energy": -2.596}, "minus_measured": {"formation energy": 0.074}, "volume_above_measured_percent": -1.9, "vCPU_hours": 0.048, "longest_run": "Our DFT code, PBEsol single point (12 atoms, 4×4×4 k-mesh, spin-polarised): 20 s on 4 vCPUs (Intel Xeon)"}, {"method": "PBEsol", "program": "VASP 6.6.1", "values": {"formation energy": -2.603}, "minus_measured": {"formation energy": 0.067}, "volume_above_measured_percent": -1.8}, {"method": "revPBE", "program": "our DFT code", "values": {"formation energy": -2.469}, "minus_measured": {"formation energy": 0.201}, "volume_above_measured_percent": 7.7, "vCPU_hours": 0.048, "longest_run": "Our DFT code, revPBE relaxation (12 atoms, 4×4×4 k-mesh, 7 steps): 15 s on 4 vCPUs (Intel Xeon)"}, {"method": "RPBE", "program": "our DFT code", "values": {"formation energy": -2.475}, "minus_measured": {"formation energy": 0.195}, "volume_above_measured_percent": 9.1, "vCPU_hours": 0.054, "longest_run": "Our DFT code, RPBE single point with band energies (12 atoms, 4×4×4 k-mesh, bands at 62 k-points): 17 s on 4 vCPUs (Intel Xeon)"}], "GGAs with dispersion forces": [{"method": "BEEF-vdW", "program": "VASP 6.6.1", "values": {"formation energy": -2.637}, "minus_measured": {"formation energy": 0.033}, "volume_above_measured_percent": 5.8}, {"method": "optB86b-vdW", "program": "VASP 6.6.1", "values": {"formation energy": -2.721}, "minus_measured": {"formation energy": -0.051}, "volume_above_measured_percent": -0.3}, {"method": "optB88-vdW", "program": "VASP 6.6.1", "values": {"formation energy": -2.817}, "minus_measured": {"formation energy": -0.147}, "volume_above_measured_percent": 0.7}, {"method": "PBE+D3", "program": "our DFT code", "values": {"formation energy": -2.596}, "minus_measured": {"formation energy": 0.074}, "volume_above_measured_percent": 0.7, "vCPU_hours": 0.057, "longest_run": "Our DFT code, PBE+D3 relaxation (12 atoms, 4×4×4 k-mesh, 5 steps): 28 s on 4 vCPUs (Intel Xeon)"}, {"method": "rev-vdW-DF2", "program": "VASP 6.6.1", "values": {"formation energy": -2.709}, "minus_measured": {"formation energy": -0.039}, "volume_above_measured_percent": 0.2}, {"method": "revPBE+D3", "program": "our DFT code", "values": {"formation energy": -2.495}, "minus_measured": {"formation energy": 0.175}, "volume_above_measured_percent": 1.8, "vCPU_hours": 0.04, "longest_run": "Our DFT code, revPBE+D3 relaxation (12 atoms, 4×4×4 k-mesh, 6 steps): 15 s on 4 vCPUs (Intel Xeon)"}, {"method": "rVV10", "program": "VASP 6.6.1", "values": {"formation energy": -2.761}, "minus_measured": {"formation energy": -0.091}, "volume_above_measured_percent": 1.4}, {"method": "vdW-DF-cx", "program": "VASP 6.6.1", "values": {"formation energy": -2.646}, "minus_measured": {"formation energy": 0.024}, "volume_above_measured_percent": -1.1}, {"method": "vdW-DF2", "program": "VASP 6.6.1", "values": {"formation energy": -2.942}, "minus_measured": {"formation energy": -0.272}, "volume_above_measured_percent": 7.2}, {"method": "vdW-DF3-opt2", "program": "VASP 6.6.1", "values": {"formation energy": -2.737}, "minus_measured": {"formation energy": -0.067}, "volume_above_measured_percent": -0.6}, {"method": "BEEF-vdW, with its ensemble's spread", "program": "VASP 6.6.1", "relaxed_again_from": "r²SCAN", "uncertainty_of_the_calculation": {"formation energy": 0.23}, "values": {"formation energy": -2.637}, "minus_measured": {"formation energy": 0.033}}], "meta-GGAs": [{"method": "LAK", "program": "VASP 6.6.1", "values": {"formation energy": -2.852}, "minus_measured": {"formation energy": -0.182}, "volume_above_measured_percent": 2.2}, {"method": "MS2", "program": "VASP 6.6.1", "values": {"formation energy": -2.599}, "minus_measured": {"formation energy": 0.071}, "volume_above_measured_percent": 0.3}, {"method": "revTPSS", "program": "VASP 6.6.1", "notes": ["In our tests this functional took one or more elements, which it isn't run on, to energies that seem too low by over 0.1 eV per atom. A compound could do the same."], "values": {"formation energy": -2.511}, "minus_measured": {"formation energy": 0.159}, "volume_above_measured_percent": 1.0}, {"method": "r²SCAN", "program": "our DFT code", "values": {"formation energy": -2.761, "cohesive energy": 5.93}, "minus_measured": {"formation energy": -0.091, "cohesive energy": 0.08}, "volume_above_measured_percent": 0.5, "vCPU_hours": 0.093, "longest_run": "Our DFT code, r²SCAN single point (12 atoms, 4×4×4 k-mesh, spin-polarised): 42 s on 4 vCPUs (Intel Xeon)"}, {"method": "r²SCAN", "program": "VASP 6.6.1", "values": {"formation energy": -2.77, "cohesive energy": 5.91}, "minus_measured": {"formation energy": -0.1, "cohesive energy": 0.06}, "volume_above_measured_percent": 0.6}, {"method": "r²SCAN", "program": "ABINIT 10.8.3", "notes": ["With this program's PAW files, the formation energies of some oxides, nitrides and fluorides lay 0.04 to 0.07 eV per atom from another program's in tests."], "values": {"formation energy": -2.735}, "minus_measured": {"formation energy": -0.065}, "volume_above_measured_percent": 1.5}, {"method": "r²SCAN+D3", "program": "our DFT code", "values": {"formation energy": -2.771}, "minus_measured": {"formation energy": -0.101}, "volume_above_measured_percent": -0.7, "vCPU_hours": 0.058, "longest_run": "Our DFT code, r²SCAN+D3 relaxation (12 atoms, 4×4×4 k-mesh, 5 steps): 17 s on 4 vCPUs (Intel Xeon)"}, {"method": "r²SCAN+D4", "program": "our DFT code", "values": {"formation energy": -2.79}, "minus_measured": {"formation energy": -0.12}, "volume_above_measured_percent": -0.5, "vCPU_hours": 0.057, "longest_run": "Our DFT code, r²SCAN+D4 relaxation (12 atoms, 4×4×4 k-mesh, 5 steps): 19 s on 4 vCPUs (Intel Xeon)"}, {"method": "r²SCAN+rVV10", "program": "our DFT code", "values": {"formation energy": -2.791, "cohesive energy": 6.06}, "minus_measured": {"formation energy": -0.121, "cohesive energy": 0.21}, "volume_above_measured_percent": -1.3, "vCPU_hours": 0.23, "longest_run": "Our DFT code, r²SCAN+rVV10 single point (12 atoms, 4×4×4 k-mesh, spin-polarised): 71 s on 4 vCPUs (Intel Xeon)"}, {"method": "SCAN", "program": "VASP 6.6.1", "values": {"formation energy": -2.78}, "minus_measured": {"formation energy": -0.11}, "volume_above_measured_percent": -0.4}], "functionals with a Hubbard U": [{"method": "PBE+U", "program": "our DFT code", "is_fitted_to_such_measurements": true, "notes": ["The reference energies of O₂, F₂, Cl₂ and each metal with a U, and most values of U, were fitted to measured formation enthalpies, which may have included this crystal's."], "values": {"formation energy": -2.651}, "minus_measured": {"formation energy": 0.019}, "volume_above_measured_percent": 3.6, "vCPU_hours": 0.059, "longest_run": "Our DFT code, PBE+U relaxation (12 atoms, 4×4×4 k-mesh, 6 steps): 18 s on 4 vCPUs (Intel Xeon)"}], "hybrid functionals": [{"method": "B3LYP", "program": "our DFT code", "values": {"formation energy": -2.793}, "minus_measured": {"formation energy": -0.123}, "volume_above_measured_percent": 4.5, "vCPU_hours": 0.55, "longest_run": "Our DFT code, B3LYP relaxation (12 atoms, 16 k-points, 6 steps): 67 s on 16 vCPUs (Intel Xeon)"}, {"method": "HSE06", "program": "our DFT code", "values": {"formation energy": -2.578}, "minus_measured": {"formation energy": 0.092}, "volume_above_measured_percent": 1.1, "vCPU_hours": 0.45, "longest_run": "Our DFT code, HSE06 relaxation (12 atoms, 16 k-points, 5 steps): 59 s on 16 vCPUs (Intel Xeon)"}, {"method": "HSE06", "program": "VASP 6.6.1", "values": {"formation energy": -2.584}, "minus_measured": {"formation energy": 0.086}, "volume_above_measured_percent": 1.2}, {"method": "HSE06+D3", "program": "our DFT code", "values": {"formation energy": -2.58}, "minus_measured": {"formation energy": 0.09}, "volume_above_measured_percent": -2.3, "vCPU_hours": 0.6, "longest_run": "Our DFT code, r²SCAN+rVV10 single point (12 atoms, 4×4×4 k-mesh, spin-polarised): 71 s on 4 vCPUs (Intel Xeon)"}, {"method": "HSEsol", "program": "our DFT code", "values": {"formation energy": -2.611}, "minus_measured": {"formation energy": 0.059}, "volume_above_measured_percent": -2.8, "vCPU_hours": 0.43, "longest_run": "Our DFT code, HSEsol relaxation (12 atoms, 16 k-points, 5 steps): 48 s on 16 vCPUs (Intel Xeon)"}, {"method": "PBE0", "program": "our DFT code", "values": {"formation energy": -2.596}, "minus_measured": {"formation energy": 0.074}, "volume_above_measured_percent": 0.9, "vCPU_hours": 0.38, "longest_run": "Our DFT code, PBE0 relaxation (12 atoms, 16 k-points, 5 steps): 43 s on 16 vCPUs (Intel Xeon)"}, {"method": "r²SCAN0", "program": "our DFT code", "values": {"formation energy": -2.715}, "minus_measured": {"formation energy": -0.045}, "volume_above_measured_percent": -0.8, "vCPU_hours": 0.41, "longest_run": "Our DFT code, r²SCAN single point (12 atoms, 4×4×4 k-mesh, spin-polarised): 42 s on 4 vCPUs (Intel Xeon)"}, {"method": "r²SCANh", "program": "our DFT code", "values": {"formation energy": -2.743}, "minus_measured": {"formation energy": -0.073}, "volume_above_measured_percent": 0.0, "vCPU_hours": 0.43, "longest_run": "Our DFT code, r²SCANh relaxation (12 atoms, 16 k-points, 5 steps): 43 s on 16 vCPUs (Intel Xeon)"}], "the RPA": [{"method": "RPA", "program": "VASP 6.6.1", "structure_from": "r²SCAN", "uncertainty_of_the_calculation": {"formation energy": 0.03, "cohesive energy": 0.05}, "notes": ["The RPA's orbitals, r²SCAN's and not PBEsol's, were chosen here partly because they matched measured energies and volumes slightly better, in tests that may have included this crystal."], "values": {"formation energy": -2.65, "cohesive energy": 5.64}, "minus_measured": {"formation energy": 0.02, "cohesive energy": -0.21}}], "quantum Monte Carlo and coupled clusters": [{"method": "AFQMC", "program": "Our DFT code; VASP 6.6.1", "structure_from": "r²SCAN", "uncertainty_of_the_calculation": {"cohesive energy": 0.1}, "notes": ["Our DFT code calculated the energy by auxiliary-field quantum Monte Carlo (AFQMC) for the structure that r²SCAN relaxed, in a supercell of 12 atoms at one k-point, with a basis made from PBEsol's orbitals. VASP carried it to the infinite crystal by the random-phase approximation (RPA) on Hartree–Fock orbitals."], "values": {"cohesive energy": 5.91}, "minus_measured": {"cohesive energy": 0.06}}, {"method": "diffusion Monte Carlo", "program": "QMCPACK 4.4.0; Quantum ESPRESSO 7.5", "structure_from": "r²SCAN", "uncertainty_of_the_calculation": {"cohesive energy": 0.09}, "notes": ["In our tests, compounds of Nb, Mo, Rh, Pd, W and Pt were bound too weakly, by up to 1.5 eV for each such atom, so the cohesive energy of BaMoO₄ may be up to 0.25 eV per atom too low, beyond its error."], "values": {"cohesive energy": 5.71}, "minus_measured": {"cohesive energy": -0.14}}]}, "without_a_value": [{"methods": ["AM05 in VASP"], "why": "It ran, and gave no value of this that we count. Its report says: Elemental O couldn't be calculated in AM05, so there is no formation energy."}, {"methods": ["r²SCAN-L in VASP"], "why": "Our set-up doesn't run it."}, {"methods": ["OFR2 in VASP"], "why": "Our set-up doesn't run it."}]}